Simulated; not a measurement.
{"formula": "NbB2", "space_group": "P6/mmm", "property": "formation and cohesive energy", "units": {"formation energy": "eV per atom", "cohesive energy": "eV per atom"}, "notes": ["A measured enthalpy of formation is usually for about 298 K, and from the elements in their standard states. It includes zero-point motion and the heat that the compound and its elements take up from 0 K, which a calculated formation energy leaves out.", "The starting structure is a calculated one from the Materials Project, with 3 atoms in the primitive cell.", "A method without structure_from relaxed the crystal itself. Its time sums all of its runs on this crystal, with any search of magnetic orders. A method with structure_from starts from that ground state, whose runs its time leaves out, and so does one with relaxed_again_from, which then relaxes the crystal by its own method. Runs on elements and free atoms, which many crystals share, are mostly left out too. Machines differ, so like runs' times can differ severalfold. K-points are counted before symmetry."], "measured": [{"quantity": "enthalpy of formation", "value": -0.622, "conditions": "give or take 0.016, one of five measurements, from −0.60 to −0.85 eV, at 298 K, taken here to be of the form with space group P6/mmm", "source": "quoted by Peçanha et al., Intermetallics, 2007"}, {"quantity": "cohesive energy", "value": 7.02, "conditions": "as an enthalpy, which we made from the first enthalpy of formation above and the elements' measured enthalpies of atomisation at 298 K", "source": "for the elements, McBride et al., NASA Glenn Coefficients for Calculating Thermodynamic Properties of Individual Species, 2002; Cox et al., CODATA Key Values for Thermodynamics, 1989", "remark": "Vibrations, and the free atoms' spin–orbit coupling, usually put such a value below the cohesive energy that is calculated without them, most of all with light or with heavy elements."}], "calculated": {"learned potentials": [{"method": "MACE-MPA-0 (a learned potential that was trained on PBE), at its own relaxed structure and not DFT's", "program": "UPET 0.3.1; MACE 0.3.16; ASE 3.30", "values": {"formation energy": -0.738}, "minus_measured": {"formation energy": -0.116}, "vCPU_hours": 0.24, "longest_run": "The learned potentials MACE-MPA-0, PET-MAD, PET-OMat and PET-OMATPES, relaxation in each (11 atoms): 29 s on 4 vCPUs (Intel Xeon)", "time_is_shared_with": ["PET-MAD", "PET-OMATPES", "PET-OMat"]}, {"method": "PET-MAD (a learned potential that was trained on r²SCAN), at its own relaxed structure and not DFT's", "program": "UPET 0.3.1; MACE 0.3.16; ASE 3.30", "values": {"formation energy": -0.777}, "minus_measured": {"formation energy": -0.155}, "vCPU_hours": 0.24, "longest_run": "The learned potentials MACE-MPA-0, PET-MAD, PET-OMat and PET-OMATPES, relaxation in each (11 atoms): 29 s on 4 vCPUs (Intel Xeon)", "time_is_shared_with": ["PET-OMATPES", "PET-OMat", "MACE-MPA-0"]}, {"method": "PET-OMat (a learned potential that was trained on PBE), at its own relaxed structure and not DFT's", "program": "UPET 0.3.1; MACE 0.3.16; ASE 3.30", "values": {"formation energy": -0.688}, "minus_measured": {"formation energy": -0.066}, "vCPU_hours": 0.24, "longest_run": "The learned potentials MACE-MPA-0, PET-MAD, PET-OMat and PET-OMATPES, relaxation in each (11 atoms): 29 s on 4 vCPUs (Intel Xeon)", "time_is_shared_with": ["PET-MAD", "PET-OMATPES", "MACE-MPA-0"]}, {"method": "PET-OMATPES (a learned potential that was trained on r²SCAN), at its own relaxed structure and not DFT's", "program": "UPET 0.3.1; MACE 0.3.16; ASE 3.30", "values": {"formation energy": -0.713}, "minus_measured": {"formation energy": -0.091}, "vCPU_hours": 0.24, "longest_run": "The learned potentials MACE-MPA-0, PET-MAD, PET-OMat and PET-OMATPES, relaxation in each (11 atoms): 29 s on 4 vCPUs (Intel Xeon)", "time_is_shared_with": ["PET-MAD", "PET-OMat", "MACE-MPA-0"]}], "the local density approximation": [{"method": "LDA", "program": "our DFT code", "notes": ["Its PAW files were made for PBE, and in tests two programs' LDA formation energies typically differed by 0.01 eV per atom, and by 0.02 in oxides."], "values": {"formation energy": -0.784}, "minus_measured": {"formation energy": -0.162}, "vCPU_hours": 0.028, "longest_run": "Our DFT code, LDA relaxation (3 atoms, 9,680 k-points, 6 steps): 9 s on 4 vCPUs (AMD EPYC)"}], "GGAs": [{"method": "AM05", "program": "VASP 6.6.1", "values": {"formation energy": -0.811}, "minus_measured": {"formation energy": -0.189}}, {"method": "BLYP", "program": "our DFT code", "values": {"formation energy": -0.574}, "minus_measured": {"formation energy": 0.048}, "vCPU_hours": 0.023, "longest_run": "Our DFT code, BLYP relaxation (3 atoms, 8,379 k-points, 6 steps): 6 s on 4 vCPUs (AMD EPYC)"}, {"method": "PBE", "program": "VASP 6.6.1", "values": {"formation energy": -0.731}, "minus_measured": {"formation energy": -0.109}}, {"method": "PBE", "program": "our DFT code", "values": {"formation energy": -0.73}, "minus_measured": {"formation energy": -0.108}, "vCPU_hours": 0.023, "longest_run": "Our DFT code, PBE relaxation (3 atoms, 8,820 k-points, 5 steps): 7 s on 4 vCPUs (AMD EPYC)"}, {"method": "PBEsol", "program": "our DFT code", "values": {"formation energy": -0.787}, "minus_measured": {"formation energy": -0.165}, "vCPU_hours": 0.03, "longest_run": "Our DFT code, PBEsol relaxation (3 atoms, 8,820 k-points, 6 steps): 9 s on 4 vCPUs (AMD EPYC)"}, {"method": "PBEsol", "program": "VASP 6.6.1", "values": {"formation energy": -0.788}, "minus_measured": {"formation energy": -0.166}}, {"method": "revPBE", "program": "our DFT code", "values": {"formation energy": -0.72}, "minus_measured": {"formation energy": -0.098}, "vCPU_hours": 0.023, "longest_run": "Our DFT code, revPBE relaxation (3 atoms, 8,820 k-points, 6 steps): 7 s on 4 vCPUs (AMD EPYC)"}, {"method": "RPBE", "program": "our DFT code", "values": {"formation energy": -0.715}, "minus_measured": {"formation energy": -0.093}, "vCPU_hours": 0.023, "longest_run": "Our DFT code, RPBE relaxation (3 atoms, 8,820 k-points, 6 steps): 7 s on 4 vCPUs (AMD EPYC)"}], "GGAs with dispersion forces": [{"method": "BEEF-vdW", "program": "VASP 6.6.1", "values": {"formation energy": -0.733}, "minus_measured": {"formation energy": -0.111}}, {"method": "optB86b-vdW", "program": "VASP 6.6.1", "values": {"formation energy": -0.743}, "minus_measured": {"formation energy": -0.121}}, {"method": "optB88-vdW", "program": "VASP 6.6.1", "values": {"formation energy": -0.683}, "minus_measured": {"formation energy": -0.061}}, {"method": "PBE+D3", "program": "our DFT code", "values": {"formation energy": -0.796}, "minus_measured": {"formation energy": -0.174}, "vCPU_hours": 0.03, "longest_run": "Our DFT code, PBE+D3 relaxation (3 atoms, 9,680 k-points, 5 steps): 9 s on 4 vCPUs (AMD EPYC)"}, {"method": "rev-vdW-DF2", "program": "VASP 6.6.1", "values": {"formation energy": -0.738}, "minus_measured": {"formation energy": -0.116}}, {"method": "revPBE+D3", "program": "our DFT code", "values": {"formation energy": -0.851}, "minus_measured": {"formation energy": -0.229}, "vCPU_hours": 0.026, "longest_run": "Our DFT code, revPBE+D3 relaxation (3 atoms, 9,680 k-points, 6 steps): 7 s on 4 vCPUs (AMD EPYC)"}, {"method": "rVV10", "program": "VASP 6.6.1", "values": {"formation energy": -0.651}, "minus_measured": {"formation energy": -0.029}}, {"method": "vdW-DF-cx", "program": "VASP 6.6.1", "values": {"formation energy": -0.774}, "minus_measured": {"formation energy": -0.152}}, {"method": "vdW-DF2", "program": "VASP 6.6.1", "values": {"formation energy": -0.52}, "minus_measured": {"formation energy": 0.102}}, {"method": "vdW-DF3-opt2", "program": "VASP 6.6.1", "values": {"formation energy": -0.743}, "minus_measured": {"formation energy": -0.121}}, {"method": "BEEF-vdW, with its ensemble's spread", "program": "VASP 6.6.1", "relaxed_again_from": "r²SCAN", "uncertainty_of_the_calculation": {"formation energy": 0.13}, "values": {"formation energy": -0.733}, "minus_measured": {"formation energy": -0.111}}], "meta-GGAs": [{"method": "LAK", "program": "VASP 6.6.1", "values": {"formation energy": -0.75}, "minus_measured": {"formation energy": -0.128}}, {"method": "MS2", "program": "VASP 6.6.1", "values": {"formation energy": -0.705}, "minus_measured": {"formation energy": -0.083}}, {"method": "revTPSS", "program": "VASP 6.6.1", "notes": ["In our tests this functional took one or more elements, which it isn't run on, to energies that seem too low by over 0.1 eV per atom. A compound could do the same."], "values": {"formation energy": -0.817}, "minus_measured": {"formation energy": -0.195}}, {"method": "r²SCAN", "program": "our DFT code", "values": {"formation energy": -0.754, "cohesive energy": 7.03}, "minus_measured": {"formation energy": -0.132, "cohesive energy": 0.01}, "vCPU_hours": 0.033, "longest_run": "Our DFT code, r²SCAN relaxation (3 atoms, 8,820 k-points, 6 steps): 8 s on 4 vCPUs (AMD EPYC)"}, {"method": "r²SCAN", "program": "VASP 6.6.1", "values": {"formation energy": -0.759, "cohesive energy": 7.0}, "minus_measured": {"formation energy": -0.137, "cohesive energy": -0.02}}, {"method": "r²SCAN", "program": "ABINIT 10.8.3", "values": {"formation energy": -0.76}, "minus_measured": {"formation energy": -0.138}}, {"method": "r²SCAN+D3", "program": "our DFT code", "values": {"formation energy": -0.784}, "minus_measured": {"formation energy": -0.162}, "vCPU_hours": 0.028, "longest_run": "Our DFT code, r²SCAN+D3 relaxation (3 atoms, 8,820 k-points, 5 steps): 7 s on 4 vCPUs (AMD EPYC)"}, {"method": "r²SCAN+D4", "program": "our DFT code", "values": {"formation energy": -0.798}, "minus_measured": {"formation energy": -0.176}, "vCPU_hours": 0.039, "longest_run": "Our DFT code, r²SCAN+D4 relaxation (3 atoms, 8,820 k-points, 6 steps): 16 s on 4 vCPUs (Intel Xeon)"}, {"method": "r²SCAN+rVV10", "program": "our DFT code", "values": {"formation energy": -0.771, "cohesive energy": 7.23}, "minus_measured": {"formation energy": -0.149, "cohesive energy": 0.21}, "vCPU_hours": 0.041, "longest_run": "Our DFT code, r²SCAN+rVV10 relaxation (3 atoms, 8,820 k-points, 6 steps): 5 s on 16 vCPUs (AMD EPYC)"}, {"method": "r²SCAN-L", "program": "VASP 6.6.1", "notes": ["In our tests this functional took one or more elements, which it isn't run on, to energies that seem too low by over 0.1 eV per atom. A compound could do the same."], "values": {"formation energy": -0.696}, "minus_measured": {"formation energy": -0.074}}, {"method": "SCAN", "program": "VASP 6.6.1", "values": {"formation energy": -0.718}, "minus_measured": {"formation energy": -0.096}}], "hybrid functionals": [{"method": "B3LYP", "program": "our DFT code", "values": {"formation energy": -0.651}, "minus_measured": {"formation energy": -0.029}, "vCPU_hours": 0.63, "longest_run": "Our DFT code, B3LYP relaxation (3 atoms, 10×10×10 k-mesh, 5 steps): 46 s on 16 vCPUs (AMD EPYC)"}, {"method": "HSE06", "program": "our DFT code", "values": {"formation energy": -0.81}, "minus_measured": {"formation energy": -0.188}, "vCPU_hours": 0.51, "longest_run": "Our DFT code, HSE06 relaxation (3 atoms, 10×10×10 k-mesh, 4 steps): 46 s on 16 vCPUs (AMD EPYC)"}, {"method": "HSE06", "program": "VASP 6.6.1", "values": {"formation energy": -0.807}, "minus_measured": {"formation energy": -0.185}}, {"method": "HSE06+D3", "program": "our DFT code", "values": {"formation energy": -0.881}, "minus_measured": {"formation energy": -0.259}, "vCPU_hours": 0.63, "longest_run": "Our DFT code, HSE06+D3 relaxation (3 atoms, 10×10×10 k-mesh, 5 steps): 65 s on 16 vCPUs (Intel Xeon)"}, {"method": "HSEsol", "program": "our DFT code", "values": {"formation energy": -0.843}, "minus_measured": {"formation energy": -0.221}, "vCPU_hours": 0.57, "longest_run": "Our DFT code, HSEsol relaxation (3 atoms, 10×10×10 k-mesh, 5 steps): 44 s on 16 vCPUs (AMD EPYC)"}, {"method": "PBE0", "program": "our DFT code", "values": {"formation energy": -0.812}, "minus_measured": {"formation energy": -0.19}, "vCPU_hours": 1.9, "longest_run": "Our DFT code, PBE0 single point (3 atoms, 10×10×10 k-mesh, spin-polarised): 5.3 min on 16 vCPUs (Intel Xeon)"}, {"method": "r²SCAN0", "program": "our DFT code", "values": {"formation energy": -0.824}, "minus_measured": {"formation energy": -0.202}, "vCPU_hours": 1.1, "longest_run": "Our DFT code, r²SCAN0 single point (3 atoms, 10×10×10 k-mesh, spin-polarised): 1.9 min on 16 vCPUs (AMD EPYC)"}, {"method": "r²SCANh", "program": "our DFT code", "values": {"formation energy": -0.783}, "minus_measured": {"formation energy": -0.161}, "vCPU_hours": 0.84, "longest_run": "Our DFT code, r²SCANh relaxation (3 atoms, 10×10×10 k-mesh, 4 steps): 2.0 min on 16 vCPUs (AMD EPYC)"}], "the RPA": [{"method": "RPA", "program": "VASP 6.6.1", "structure_from": "r²SCAN", "uncertainty_of_the_calculation": {"formation energy": 0.03, "cohesive energy": 0.1}, "notes": ["The RPA's orbitals, r²SCAN's and not PBEsol's, were chosen here partly because they matched measured energies and volumes slightly better, in tests that may have included this crystal."], "values": {"formation energy": -0.74, "cohesive energy": 6.79}, "minus_measured": {"formation energy": -0.12, "cohesive energy": -0.23}}]}, "without_a_value": [{"methods": ["OFR2 in VASP"], "why": "Our set-up doesn't run it."}, {"methods": ["AFQMC on cohesion, on r²SCAN in our DFT code"], "why": "Our set-up doesn't run it: As it's set up here, AFQMC walks closed shells at one k-point, so it takes only an insulator without moments, and this crystal isn't one."}, {"methods": ["diffusion Monte Carlo on cohesion, on r²SCAN in our DFT code"], "why": "Our set-up doesn't run it: As it's set up here, diffusion Monte Carlo takes only an insulator without moments, and this crystal isn't one."}]}